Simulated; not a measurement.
{"formula": "TaSi2", "space_group": "P6_422", "property": "cell", "units": {"volume": "Å³ per atom", "a": "Å", "c": "Å"}, "notes": ["The measured volume is a single paper's, mostly at room temperature, and other papers' can differ from it by 1 or 2%.", "A calculated cell leaves out zero-point and thermal expansion, unless its method names them.", "The starting structure is a measured one from the Crystallography Open Database, with 9 atoms in the primitive cell.", "Each ground state has the lowest of a few collinear magnetic orders, which needn't be the real crystal's.", "A method without structure_from relaxed the crystal itself. Its time sums all of its runs on this crystal, with any search of magnetic orders. A method with structure_from starts from that ground state, whose runs its time leaves out, and so does one with relaxed_again_from, which then relaxes the crystal by its own method. Runs on elements and free atoms, which many crystals share, are mostly left out too. Machines differ, so like runs' times can differ severalfold. K-points are counted before symmetry."], "measured": [{"quantity": "volume", "value": 14.47, "conditions": "at an unlisted temperature", "source": "Materials Research Society Symposia Proceedings 646 N4.3.1, 2001; COD 1532207"}, {"quantity": "a", "value": 4.784, "conditions": "at an unlisted temperature", "source": "Materials Research Society Symposia Proceedings 646 N4.3.1, 2001; COD 1532207"}, {"quantity": "c", "value": 6.57, "conditions": "at an unlisted temperature", "source": "Materials Research Society Symposia Proceedings 646 N4.3.1, 2001; COD 1532207"}], "calculated": {"learned potentials": [{"method": "MACE-MPA-0 (a learned potential that was trained on PBE), at its own relaxed structure and not DFT's", "program": "UPET 0.3.1; MACE 0.3.16; ASE 3.30", "calculation": "a look by learned potentials", "values": {"volume": 14.46}, "minus_measured": {"volume": -0.01}, "vCPU_hours": 0.33, "longest_run": "The learned potentials MACE-MPA-0, PET-MAD, PET-OMat and PET-OMATPES, relaxation in each (22 atoms): 41 s on 4 vCPUs (AMD EPYC)", "time_is_shared_with": ["PET-MAD", "PET-OMATPES", "PET-OMat"]}, {"method": "PET-MAD (a learned potential that was trained on r²SCAN), at its own relaxed structure and not DFT's", "program": "UPET 0.3.1; MACE 0.3.16; ASE 3.30", "calculation": "a look by learned potentials", "values": {"volume": 14.23}, "minus_measured": {"volume": -0.24}, "vCPU_hours": 0.33, "longest_run": "The learned potentials MACE-MPA-0, PET-MAD, PET-OMat and PET-OMATPES, relaxation in each (22 atoms): 41 s on 4 vCPUs (AMD EPYC)", "time_is_shared_with": ["PET-OMATPES", "PET-OMat", "MACE-MPA-0"]}, {"method": "PET-OMat (a learned potential that was trained on PBE), at its own relaxed structure and not DFT's", "program": "UPET 0.3.1; MACE 0.3.16; ASE 3.30", "calculation": "a look by learned potentials", "values": {"volume": 14.7}, "minus_measured": {"volume": 0.23}, "vCPU_hours": 0.33, "longest_run": "The learned potentials MACE-MPA-0, PET-MAD, PET-OMat and PET-OMATPES, relaxation in each (22 atoms): 41 s on 4 vCPUs (AMD EPYC)", "time_is_shared_with": ["PET-MAD", "PET-OMATPES", "MACE-MPA-0"]}, {"method": "PET-OMATPES (a learned potential that was trained on r²SCAN), at its own relaxed structure and not DFT's", "program": "UPET 0.3.1; MACE 0.3.16; ASE 3.30", "calculation": "a look by learned potentials", "values": {"volume": 14.43}, "minus_measured": {"volume": -0.04}, "vCPU_hours": 0.33, "longest_run": "The learned potentials MACE-MPA-0, PET-MAD, PET-OMat and PET-OMATPES, relaxation in each (22 atoms): 41 s on 4 vCPUs (AMD EPYC)", "time_is_shared_with": ["PET-MAD", "PET-OMat", "MACE-MPA-0"]}], "the local density approximation": [{"method": "LDA", "program": "our DFT code", "values": {"volume": 14.04, "a": 4.732, "c": 6.517}, "minus_measured": {"volume": -0.43, "a": -0.052, "c": -0.053}, "volume_above_measured_percent": -2.9, "magnetic_order": "none", "vCPU_hours": 0.058, "longest_run": "Our DFT code, LDA single point with band energies (9 atoms, 486 k-points, bands at 152 k-points): 13 s on 4 vCPUs (AMD EPYC)"}], "GGAs": [{"method": "AM05", "program": "VASP 6.6.1", "values": {"volume": 14.2, "a": 4.746, "c": 6.551}, "minus_measured": {"volume": -0.27, "a": -0.038, "c": -0.019}, "volume_above_measured_percent": -1.9, "magnetic_order": "none"}, {"method": "BLYP", "program": "our DFT code", "values": {"volume": 15.35, "a": 4.897, "c": 6.652}, "minus_measured": {"volume": 0.88, "a": 0.113, "c": 0.082}, "volume_above_measured_percent": 6.1, "magnetic_order": "none", "vCPU_hours": 0.069, "longest_run": "Our DFT code, BLYP relaxation (9 atoms, 800 k-points, 5 steps): 12 s on 4 vCPUs (AMD EPYC)"}, {"method": "PBE", "program": "VASP 6.6.1", "values": {"volume": 14.66, "a": 4.805, "c": 6.598}, "minus_measured": {"volume": 0.19, "a": 0.021, "c": 0.028}, "volume_above_measured_percent": 1.3, "magnetic_order": "none"}, {"method": "PBE", "program": "our DFT code", "values": {"volume": 14.66, "a": 4.806, "c": 6.598}, "minus_measured": {"volume": 0.19, "a": 0.022, "c": 0.028}, "volume_above_measured_percent": 1.3, "magnetic_order": "none", "vCPU_hours": 0.056, "longest_run": "Our DFT code, PBE single point with band energies (9 atoms, 384 k-points, bands at 152 k-points): 12 s on 4 vCPUs (AMD EPYC)"}, {"method": "PBEsol", "program": "our DFT code", "values": {"volume": 14.3, "a": 4.761, "c": 6.557}, "minus_measured": {"volume": -0.17, "a": -0.023, "c": -0.013}, "volume_above_measured_percent": -1.2, "magnetic_order": "none", "vCPU_hours": 0.056, "longest_run": "Our DFT code, PBEsol single point with band energies (9 atoms, 384 k-points, bands at 152 k-points): 12 s on 4 vCPUs (AMD EPYC)"}, {"method": "PBEsol", "program": "VASP 6.6.1", "values": {"volume": 14.31, "a": 4.761, "c": 6.56}, "minus_measured": {"volume": -0.16, "a": -0.023, "c": -0.01}, "volume_above_measured_percent": -1.1, "magnetic_order": "none"}, {"method": "revPBE", "program": "our DFT code", "values": {"volume": 14.81, "a": 4.823, "c": 6.618}, "minus_measured": {"volume": 0.34, "a": 0.039, "c": 0.048}, "volume_above_measured_percent": 2.4, "magnetic_order": "none", "vCPU_hours": 0.057, "longest_run": "Our DFT code, revPBE single point with band energies (9 atoms, 384 k-points, bands at 152 k-points): 11 s on 4 vCPUs (AMD EPYC)"}, {"method": "RPBE", "program": "our DFT code", "values": {"volume": 14.87, "a": 4.829, "c": 6.625}, "minus_measured": {"volume": 0.4, "a": 0.045, "c": 0.055}, "volume_above_measured_percent": 2.8, "magnetic_order": "none", "vCPU_hours": 0.059, "longest_run": "Our DFT code, RPBE single point with band energies (9 atoms, 384 k-points, bands at 152 k-points): 13 s on 4 vCPUs (AMD EPYC)"}], "GGAs with dispersion forces": [{"method": "BEEF-vdW", "program": "VASP 6.6.1", "values": {"volume": 14.58, "a": 4.795, "c": 6.591}, "minus_measured": {"volume": 0.11, "a": 0.011, "c": 0.021}, "volume_above_measured_percent": 0.8, "magnetic_order": "none"}, {"method": "optB86b-vdW", "program": "VASP 6.6.1", "values": {"volume": 14.57, "a": 4.794, "c": 6.586}, "minus_measured": {"volume": 0.1, "a": 0.01, "c": 0.016}, "volume_above_measured_percent": 0.7, "magnetic_order": "none"}, {"method": "optB88-vdW", "program": "VASP 6.6.1", "values": {"volume": 14.81, "a": 4.829, "c": 6.601}, "minus_measured": {"volume": 0.34, "a": 0.045, "c": 0.031}, "volume_above_measured_percent": 2.4, "magnetic_order": "none"}, {"method": "PBE+D3", "program": "our DFT code", "values": {"volume": 14.18, "a": 4.747, "c": 6.541}, "minus_measured": {"volume": -0.29, "a": -0.037, "c": -0.029}, "volume_above_measured_percent": -2.0, "magnetic_order": "none", "vCPU_hours": 0.054, "longest_run": "Our DFT code, PBE+D3 single point with band energies (9 atoms, 486 k-points, bands at 152 k-points): 12 s on 4 vCPUs (AMD EPYC)"}, {"method": "rev-vdW-DF2", "program": "VASP 6.6.1", "values": {"volume": 14.58, "a": 4.796, "c": 6.587}, "minus_measured": {"volume": 0.11, "a": 0.012, "c": 0.017}, "volume_above_measured_percent": 0.8, "magnetic_order": "none"}, {"method": "revPBE+D3", "program": "our DFT code", "values": {"volume": 13.91, "a": 4.713, "c": 6.51}, "minus_measured": {"volume": -0.56, "a": -0.071, "c": -0.06}, "volume_above_measured_percent": -3.8, "magnetic_order": "none", "vCPU_hours": 0.058, "longest_run": "Our DFT code, revPBE+D3 single point with band energies (9 atoms, 486 k-points, bands at 152 k-points): 12 s on 4 vCPUs (AMD EPYC)"}, {"method": "rVV10", "program": "VASP 6.6.1", "values": {"volume": 14.85, "a": 4.829, "c": 6.621}, "minus_measured": {"volume": 0.38, "a": 0.045, "c": 0.051}, "volume_above_measured_percent": 2.7, "magnetic_order": "none"}, {"method": "vdW-DF-cx", "program": "VASP 6.6.1", "values": {"volume": 14.44, "a": 4.777, "c": 6.575}, "minus_measured": {"volume": -0.03, "a": -0.007, "c": 0.005}, "volume_above_measured_percent": -0.2, "magnetic_order": "none"}, {"method": "vdW-DF2", "program": "VASP 6.6.1", "values": {"volume": 15.54, "a": 4.921, "c": 6.672}, "minus_measured": {"volume": 1.07, "a": 0.137, "c": 0.102}, "volume_above_measured_percent": 7.4, "magnetic_order": "none"}, {"method": "vdW-DF3-opt2", "program": "VASP 6.6.1", "values": {"volume": 14.54, "a": 4.792, "c": 6.583}, "minus_measured": {"volume": 0.07, "a": 0.008, "c": 0.013}, "volume_above_measured_percent": 0.5, "magnetic_order": "none"}], "meta-GGAs": [{"method": "LAK", "program": "VASP 6.6.1", "values": {"volume": 14.59, "a": 4.803, "c": 6.574}, "minus_measured": {"volume": 0.12, "a": 0.019, "c": 0.004}, "volume_above_measured_percent": 0.9, "magnetic_order": "none"}, {"method": "MS2", "program": "VASP 6.6.1", "values": {"volume": 14.29, "a": 4.764, "c": 6.543}, "minus_measured": {"volume": -0.18, "a": -0.02, "c": -0.027}, "volume_above_measured_percent": -1.2, "magnetic_order": "none"}, {"method": "OFR2", "program": "VASP 6.6.1", "values": {"volume": 14.33, "a": 4.768, "c": 6.553}, "minus_measured": {"volume": -0.14, "a": -0.016, "c": -0.017}, "volume_above_measured_percent": -0.9, "magnetic_order": "none"}, {"method": "revTPSS", "program": "VASP 6.6.1", "values": {"volume": 14.23, "a": 4.749, "c": 6.556}, "minus_measured": {"volume": -0.24, "a": -0.035, "c": -0.014}, "volume_above_measured_percent": -1.7, "magnetic_order": "none"}, {"method": "r²SCAN", "program": "our DFT code", "values": {"volume": 14.41, "a": 4.779, "c": 6.555}, "minus_measured": {"volume": -0.06, "a": -0.005, "c": -0.015}, "volume_above_measured_percent": -0.4, "magnetic_order": "none", "vCPU_hours": 0.17, "H100_GPU_hours": 0.00073, "longest_run": "Our DFT code, r²SCAN single point (9 atoms, 384 k-points, spin-polarised, light settings): 29 s on 4 vCPUs (AMD EPYC 7R43)"}, {"method": "r²SCAN", "program": "VASP 6.6.1", "values": {"volume": 14.4, "a": 4.778, "c": 6.553}, "minus_measured": {"volume": -0.07, "a": -0.006, "c": -0.017}, "volume_above_measured_percent": -0.5, "magnetic_order": "none"}, {"method": "r²SCAN", "program": "ABINIT 10.8.3", "values": {"volume": 14.42, "a": 4.781, "c": 6.556}, "minus_measured": {"volume": -0.05, "a": -0.003, "c": -0.014}, "volume_above_measured_percent": -0.3, "magnetic_order": "none"}, {"method": "r²SCAN+D3", "program": "our DFT code", "values": {"volume": 14.19, "a": 4.752, "c": 6.53}, "minus_measured": {"volume": -0.28, "a": -0.032, "c": -0.04}, "volume_above_measured_percent": -1.9, "magnetic_order": "none", "vCPU_hours": 0.07, "longest_run": "Our DFT code, r²SCAN+D3 single point with band energies (9 atoms, 384 k-points, bands at 152 k-points): 15 s on 4 vCPUs (AMD EPYC)"}, {"method": "r²SCAN+D4", "program": "our DFT code", "values": {"volume": 14.3, "a": 4.767, "c": 6.543}, "minus_measured": {"volume": -0.17, "a": -0.017, "c": -0.027}, "volume_above_measured_percent": -1.1, "magnetic_order": "none", "vCPU_hours": 0.069, "longest_run": "Our DFT code, r²SCAN+D4 single point with band energies (9 atoms, 384 k-points, bands at 152 k-points): 13 s on 4 vCPUs (AMD EPYC)"}, {"method": "r²SCAN+rVV10", "program": "our DFT code", "values": {"volume": 14.34, "a": 4.77, "c": 6.548}, "minus_measured": {"volume": -0.13, "a": -0.014, "c": -0.022}, "volume_above_measured_percent": -0.9, "magnetic_order": "none", "vCPU_hours": 0.11, "longest_run": "Our DFT code, r²SCAN+rVV10 single point (9 atoms, 968 k-points): 11 s on 4 vCPUs (AMD EPYC)"}, {"method": "r²SCAN-L", "program": "VASP 6.6.1", "values": {"volume": 14.52, "a": 4.795, "c": 6.562}, "minus_measured": {"volume": 0.05, "a": 0.011, "c": -0.008}, "volume_above_measured_percent": 0.3, "magnetic_order": "none"}, {"method": "SCAN", "program": "VASP 6.6.1", "values": {"volume": 14.26, "a": 4.765, "c": 6.527}, "minus_measured": {"volume": -0.21, "a": -0.019, "c": -0.043}, "volume_above_measured_percent": -1.5, "magnetic_order": "none"}], "hybrid functionals": [{"method": "B3LYP", "program": "our DFT code", "values": {"volume": 14.9, "a": 4.845, "c": 6.596}, "minus_measured": {"volume": 0.43, "a": 0.061, "c": 0.026}, "volume_above_measured_percent": 3.0, "magnetic_order": "none", "vCPU_hours": 1.5, "longest_run": "Our DFT code, B3LYP single point (9 atoms, 108 k-points, spin-polarised): 2.5 min on 16 vCPUs (Intel Xeon)"}, {"method": "HSE06", "program": "our DFT code", "values": {"volume": 14.38, "a": 4.775, "c": 6.554}, "minus_measured": {"volume": -0.09, "a": -0.009, "c": -0.016}, "volume_above_measured_percent": -0.6, "magnetic_order": "none", "vCPU_hours": 0.8, "longest_run": "Our DFT code, HSE06 relaxation (9 atoms, 108 k-points, 4 steps): 67 s on 16 vCPUs (Intel Xeon)"}, {"method": "HSE06", "program": "VASP 6.6.1", "values": {"volume": 14.35, "a": 4.786, "c": 6.513}, "minus_measured": {"volume": -0.12, "a": 0.002, "c": -0.057}, "volume_above_measured_percent": -0.8, "magnetic_order": "ferromagnetic, too faint to trust"}, {"method": "HSE06+D3", "program": "our DFT code", "values": {"volume": 13.79, "a": 4.702, "c": 6.484}, "minus_measured": {"volume": -0.68, "a": -0.082, "c": -0.086}, "volume_above_measured_percent": -4.7, "magnetic_order": "none", "vCPU_hours": 1.2, "longest_run": "Our DFT code, HSE06+D3 relaxation (9 atoms, 108 k-points, 5 steps): 2.3 min on 16 vCPUs (Intel Xeon)"}, {"method": "HSEsol", "program": "our DFT code", "values": {"volume": 14.15, "a": 4.747, "c": 6.527}, "minus_measured": {"volume": -0.32, "a": -0.037, "c": -0.043}, "volume_above_measured_percent": -2.2, "magnetic_order": "none", "vCPU_hours": 1.5, "longest_run": "Our DFT code, HSEsol relaxation (9 atoms, 108 k-points, 5 steps): 2.7 min on 16 vCPUs (Intel Xeon)"}, {"method": "PBE0", "program": "our DFT code", "values": {"volume": 14.35, "a": 4.769, "c": 6.559}, "minus_measured": {"volume": -0.12, "a": -0.015, "c": -0.011}, "volume_above_measured_percent": -0.8, "magnetic_order": "none", "vCPU_hours": 1.2, "longest_run": "Our DFT code, PBE0 relaxation (9 atoms, 108 k-points, 4 steps): 2.0 min on 16 vCPUs (Intel Xeon)"}, {"method": "r²SCAN0", "program": "our DFT code", "values": {"volume": 14.2, "a": 4.751, "c": 6.538}, "minus_measured": {"volume": -0.27, "a": -0.033, "c": -0.032}, "volume_above_measured_percent": -1.8, "magnetic_order": "none", "vCPU_hours": 1.6, "longest_run": "Our DFT code, r²SCAN0 relaxation (9 atoms, 108 k-points, 5 steps): 3.1 min on 16 vCPUs (Intel Xeon)"}, {"method": "r²SCANh", "program": "our DFT code", "values": {"volume": 14.32, "a": 4.766, "c": 6.553}, "minus_measured": {"volume": -0.15, "a": -0.018, "c": -0.017}, "volume_above_measured_percent": -1.0, "magnetic_order": "none", "vCPU_hours": 1.8, "longest_run": "Our DFT code, r²SCANh single point (9 atoms, 108 k-points, spin-polarised): 2.1 min on 16 vCPUs (Intel Xeon)"}]}}